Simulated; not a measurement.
{"formula": "Na2MnGe2Se6", "space_group": "I4/mcm", "property": "cell", "units": {"volume": "Å³ per atom", "a": "Å", "c": "Å"}, "notes": ["The measured volume is a single paper's, mostly at room temperature, and other papers' can differ from it by 1 or 2%.", "A calculated cell leaves out zero-point and thermal expansion, unless its method names them.", "The starting structure is a measured one from the Crystallography Open Database, with 22 atoms in the primitive cell.", "The ground states with a U are in PBE+U (U = 3.9 eV on Mn).", "Each ground state has the lowest of a few collinear magnetic orders, which needn't be the real crystal's.", "A method without structure_from relaxed the crystal itself. Its time sums all of its runs on this crystal, with any search of magnetic orders. A method with structure_from starts from that ground state, whose runs its time leaves out, and so does one with relaxed_again_from, which then relaxes the crystal by its own method. Runs on elements and free atoms, which many crystals share, are mostly left out too. Machines differ, so like runs' times can differ severalfold. K-points are counted before symmetry."], "caution": "Some of these results are doubtful; see the notes after them.", "measured": [{"quantity": "volume", "value": 26.19, "conditions": "at 153 K", "source": "Zhou et al., Journal of Materials Chemistry C, 2016; COD 7235124"}, {"quantity": "a", "value": 7.772, "conditions": "at 153 K", "source": "Zhou et al., Journal of Materials Chemistry C, 2016; COD 7235124"}, {"quantity": "c", "value": 19.077, "conditions": "at 153 K", "source": "Zhou et al., Journal of Materials Chemistry C, 2016; COD 7235124"}], "calculated": {"the local density approximation": [{"method": "LDA", "program": "our DFT code", "values": {"volume": 23.76, "a": 7.543, "c": 18.368}, "minus_measured": {"volume": -2.43, "a": -0.229, "c": -0.709}, "volume_above_measured_percent": -9.3, "magnetic_order": "antiferromagnetic", "vCPU_hours": 2.5, "longest_run": "Our DFT code, LDA relaxation (44 atoms, 16 k-points, spin-polarised, 5 steps): 2.2 min on 16 vCPUs (Intel Xeon)"}], "GGAs": [{"method": "AM05", "program": "VASP 6.6.1", "values": {"volume": 26.59, "a": 7.874, "c": 18.868}, "minus_measured": {"volume": 0.4, "a": 0.102, "c": -0.209}, "volume_above_measured_percent": 1.5, "magnetic_order": "antiferromagnetic"}, {"method": "BLYP", "program": "our DFT code", "values": {"volume": 30.35, "a": 8.227, "c": 19.729}, "minus_measured": {"volume": 4.16, "a": 0.455, "c": 0.652}, "volume_above_measured_percent": 15.9, "magnetic_order": "antiferromagnetic", "vCPU_hours": 2.5, "longest_run": "Our DFT code, BLYP single point with band energies (44 atoms, 32 k-points, bands at 31 k-points, spin-polarised): 2.0 min on 16 vCPUs (AMD EPYC)"}, {"method": "PBE", "program": "VASP 6.6.1", "values": {"volume": 27.66, "a": 7.967, "c": 19.173}, "minus_measured": {"volume": 1.47, "a": 0.195, "c": 0.096}, "volume_above_measured_percent": 5.6, "magnetic_order": "antiferromagnetic"}, {"method": "PBE", "program": "our DFT code", "values": {"volume": 27.62, "a": 7.963, "c": 19.168}, "minus_measured": {"volume": 1.43, "a": 0.191, "c": 0.091}, "volume_above_measured_percent": 5.5, "magnetic_order": "antiferromagnetic", "vCPU_hours": 2.1, "longest_run": "Our DFT code, PBE single point (22 atoms, 72 k-points, spin-polarised): 85 s on 4 vCPUs (Intel Xeon)"}, {"method": "PBEsol", "program": "our DFT code", "values": {"volume": 25.31, "a": 7.715, "c": 18.714}, "minus_measured": {"volume": -0.88, "a": -0.057, "c": -0.363}, "volume_above_measured_percent": -3.3, "magnetic_order": "antiferromagnetic", "vCPU_hours": 2.0, "longest_run": "Our DFT code, PBEsol single point with band energies (44 atoms, 32 k-points, bands at 31 k-points, spin-polarised): 1.9 min on 16 vCPUs (AMD EPYC)"}, {"method": "PBEsol", "program": "VASP 6.6.1", "values": {"volume": 25.35, "a": 7.719, "c": 18.72}, "minus_measured": {"volume": -0.84, "a": -0.053, "c": -0.357}, "volume_above_measured_percent": -3.2, "magnetic_order": "antiferromagnetic"}, {"method": "revPBE", "program": "our DFT code", "values": {"volume": 29.6, "a": 8.182, "c": 19.452}, "minus_measured": {"volume": 3.41, "a": 0.41, "c": 0.375}, "volume_above_measured_percent": 13.0, "magnetic_order": "antiferromagnetic", "vCPU_hours": 2.7, "longest_run": "Our DFT code, revPBE single point with band energies (44 atoms, 32 k-points, bands at 47 k-points, spin-polarised): 2.9 min on 16 vCPUs (Intel Xeon)"}, {"method": "RPBE", "program": "our DFT code", "values": {"volume": 30.09, "a": 8.232, "c": 19.538}, "minus_measured": {"volume": 3.9, "a": 0.46, "c": 0.461}, "volume_above_measured_percent": 14.9, "magnetic_order": "antiferromagnetic", "vCPU_hours": 2.2, "longest_run": "Our DFT code, RPBE single point with band energies (44 atoms, 32 k-points, bands at 47 k-points, spin-polarised): 1.8 min on 16 vCPUs (Intel Xeon)"}], "GGAs with dispersion forces": [{"method": "BEEF-vdW", "program": "VASP 6.6.1", "values": {"volume": 28.11, "a": 7.985, "c": 19.395}, "minus_measured": {"volume": 1.92, "a": 0.213, "c": 0.318}, "volume_above_measured_percent": 7.3, "magnetic_order": "antiferromagnetic"}, {"method": "optB86b-vdW", "program": "VASP 6.6.1", "values": {"volume": 25.76, "a": 7.739, "c": 18.925}, "minus_measured": {"volume": -0.43, "a": -0.033, "c": -0.152}, "volume_above_measured_percent": -1.6, "magnetic_order": "antiferromagnetic"}, {"method": "optB88-vdW", "program": "VASP 6.6.1", "values": {"volume": 26.34, "a": 7.796, "c": 19.067}, "minus_measured": {"volume": 0.15, "a": 0.024, "c": -0.01}, "volume_above_measured_percent": 0.6, "magnetic_order": "antiferromagnetic"}, {"method": "PBE+D3", "program": "our DFT code", "caution": "Some of these results are doubtful; see the notes after them.", "values": {"volume": 24.88, "a": 7.639, "c": 18.755}, "minus_measured": {"volume": -1.31, "a": -0.133, "c": -0.322}, "volume_above_measured_percent": -5.0, "magnetic_order": "antiferromagnetic", "vCPU_hours": 2.0, "longest_run": "Our DFT code, PBE+D3 single point with band energies (44 atoms, 36 k-points, bands at 22 k-points, spin-polarised): 81 s on 16 vCPUs (AMD EPYC)"}, {"method": "rev-vdW-DF2", "program": "VASP 6.6.1", "values": {"volume": 25.98, "a": 7.766, "c": 18.953}, "minus_measured": {"volume": -0.21, "a": -0.006, "c": -0.124}, "volume_above_measured_percent": -0.8, "magnetic_order": "antiferromagnetic"}, {"method": "revPBE+D3", "program": "our DFT code", "caution": "Some of these results are doubtful; see the notes after them.", "values": {"volume": 24.12, "a": 7.542, "c": 18.659}, "minus_measured": {"volume": -2.07, "a": -0.23, "c": -0.418}, "volume_above_measured_percent": -7.9, "magnetic_order": "antiferromagnetic", "vCPU_hours": 2.0, "longest_run": "Our DFT code, revPBE+D3 single point with band energies (44 atoms, 36 k-points, bands at 31 k-points, spin-polarised): 98 s on 16 vCPUs (Intel Xeon)"}, {"method": "rVV10", "program": "VASP 6.6.1", "values": {"volume": 26.69, "a": 7.833, "c": 19.146}, "minus_measured": {"volume": 0.5, "a": 0.061, "c": 0.069}, "volume_above_measured_percent": 1.9, "magnetic_order": "antiferromagnetic"}, {"method": "vdW-DF-cx", "program": "VASP 6.6.1", "values": {"volume": 25.45, "a": 7.709, "c": 18.842}, "minus_measured": {"volume": -0.74, "a": -0.063, "c": -0.235}, "volume_above_measured_percent": -2.8, "magnetic_order": "antiferromagnetic"}, {"method": "vdW-DF2", "program": "VASP 6.6.1", "values": {"volume": 29.33, "a": 8.08, "c": 19.764}, "minus_measured": {"volume": 3.14, "a": 0.308, "c": 0.687}, "volume_above_measured_percent": 12.0, "magnetic_order": "antiferromagnetic"}, {"method": "vdW-DF3-opt2", "program": "VASP 6.6.1", "values": {"volume": 25.62, "a": 7.725, "c": 18.891}, "minus_measured": {"volume": -0.57, "a": -0.047, "c": -0.186}, "volume_above_measured_percent": -2.2, "magnetic_order": "antiferromagnetic"}], "meta-GGAs": [{"method": "LAK", "program": "VASP 6.6.1", "values": {"volume": 28.11, "a": 7.98, "c": 19.424}, "minus_measured": {"volume": 1.92, "a": 0.208, "c": 0.347}, "volume_above_measured_percent": 7.3, "magnetic_order": "antiferromagnetic"}, {"method": "MS2", "program": "VASP 6.6.1", "values": {"volume": 26.33, "a": 7.806, "c": 19.014}, "minus_measured": {"volume": 0.14, "a": 0.034, "c": -0.063}, "volume_above_measured_percent": 0.5, "magnetic_order": "antiferromagnetic"}, {"method": "revTPSS", "program": "VASP 6.6.1", "values": {"volume": 26.2, "a": 7.798, "c": 18.961}, "minus_measured": {"volume": 0.01, "a": 0.026, "c": -0.116}, "volume_above_measured_percent": 0.1, "magnetic_order": "antiferromagnetic"}, {"method": "r²SCAN", "program": "our DFT code", "values": {"volume": 26.91, "a": 7.872, "c": 19.11}, "minus_measured": {"volume": 0.72, "a": 0.1, "c": 0.033}, "volume_above_measured_percent": 2.8, "magnetic_order": "antiferromagnetic", "vCPU_hours": 2.6, "longest_run": "Our DFT code, r²SCAN single point with band energies (44 atoms, 32 k-points, bands at 7 k-points, spin-polarised): 2.8 min on 16 vCPUs (Intel Xeon)"}, {"method": "r²SCAN", "program": "VASP 6.6.1", "values": {"volume": 26.81, "a": 7.856, "c": 19.118}, "minus_measured": {"volume": 0.62, "a": 0.084, "c": 0.041}, "volume_above_measured_percent": 2.4, "magnetic_order": "antiferromagnetic"}, {"method": "r²SCAN", "program": "ABINIT 10.8.3", "values": {"volume": 26.91, "a": 7.871, "c": 19.107}, "minus_measured": {"volume": 0.72, "a": 0.099, "c": 0.03}, "volume_above_measured_percent": 2.7, "magnetic_order": "antiferromagnetic"}, {"method": "r²SCAN+D3", "program": "our DFT code", "caution": "Some of these results are doubtful; see the notes after them.", "values": {"volume": 25.74, "a": 7.729, "c": 18.96}, "minus_measured": {"volume": -0.45, "a": -0.043, "c": -0.117}, "volume_above_measured_percent": -1.7, "magnetic_order": "antiferromagnetic", "vCPU_hours": 2.0, "longest_run": "Our DFT code, r²SCAN+D3 single point (44 atoms, 32 k-points, spin-polarised): 82 s on 16 vCPUs (Intel Xeon)"}, {"method": "r²SCAN+D4", "program": "our DFT code", "values": {"volume": 26.13, "a": 7.778, "c": 19.003}, "minus_measured": {"volume": -0.06, "a": 0.006, "c": -0.074}, "volume_above_measured_percent": -0.2, "magnetic_order": "antiferromagnetic", "vCPU_hours": 2.9, "longest_run": "Our DFT code, r²SCAN+D4 single point with band energies (44 atoms, 32 k-points, bands at 16 k-points, spin-polarised): 3.7 min on 16 vCPUs (AMD EPYC)"}, {"method": "r²SCAN+rVV10", "program": "our DFT code", "values": {"volume": 25.88, "a": 7.745, "c": 18.98}, "minus_measured": {"volume": -0.31, "a": -0.027, "c": -0.097}, "volume_above_measured_percent": -1.2, "magnetic_order": "antiferromagnetic", "vCPU_hours": 1.8, "longest_run": "Our DFT code, r²SCAN+rVV10 single point with band energies (44 atoms, 32 k-points, bands at 16 k-points, spin-polarised): 98 s on 16 vCPUs (Intel Xeon)"}, {"method": "SCAN", "program": "VASP 6.6.1", "values": {"volume": 26.47, "a": 7.821, "c": 19.043}, "minus_measured": {"volume": 0.28, "a": 0.049, "c": -0.034}, "volume_above_measured_percent": 1.1, "magnetic_order": "antiferromagnetic"}], "functionals with a Hubbard U": [{"method": "PBE+U", "program": "our DFT code", "values": {"volume": 28.13, "a": 7.98, "c": 19.438}, "minus_measured": {"volume": 1.94, "a": 0.208, "c": 0.361}, "volume_above_measured_percent": 7.4, "magnetic_order": "antiferromagnetic", "vCPU_hours": 1.8, "longest_run": "Our DFT code, PBE+U single point with band energies (44 atoms, 32 k-points, bands at 13 k-points, spin-polarised): 84 s on 16 vCPUs (Intel Xeon)"}], "hybrid functionals": [{"method": "B3LYP", "program": "our DFT code", "values": {"volume": 30.18, "a": 8.241, "c": 19.553}, "minus_measured": {"volume": 3.99, "a": 0.469, "c": 0.476}, "volume_above_measured_percent": 15.3, "magnetic_order": "antiferromagnetic", "vCPU_hours": 10, "longest_run": "Our DFT code, B3LYP single point (44 atoms, 2 k-points, spin-polarised): 5.5 min on 32 vCPUs (AMD EPYC)"}, {"method": "HSE06", "program": "our DFT code", "values": {"volume": 28.3, "a": 8.06, "c": 19.164}, "minus_measured": {"volume": 2.11, "a": 0.288, "c": 0.087}, "volume_above_measured_percent": 8.1, "magnetic_order": "antiferromagnetic", "vCPU_hours": 9.3, "longest_run": "Our DFT code, HSE06 single point (22 atoms, 4 k-points, spin-polarised): 5.7 min on 16 vCPUs (Intel Xeon)"}, {"method": "HSE06+D3", "program": "our DFT code", "caution": "Some of these results are doubtful; see the notes after them.", "values": {"volume": 24.43, "a": 7.558, "c": 18.812}, "minus_measured": {"volume": -1.76, "a": -0.214, "c": -0.265}, "volume_above_measured_percent": -6.7, "magnetic_order": "antiferromagnetic", "vCPU_hours": 12, "longest_run": "Our DFT code, HSE06+D3 single point (44 atoms, 4 k-points, spin-polarised): 7.0 min on 32 vCPUs (AMD EPYC)"}, {"method": "HSEsol", "program": "our DFT code", "values": {"volume": 26.76, "a": 7.899, "c": 18.875}, "minus_measured": {"volume": 0.57, "a": 0.127, "c": -0.202}, "volume_above_measured_percent": 2.2, "magnetic_order": "antiferromagnetic", "vCPU_hours": 36, "longest_run": "Our DFT code, HSEsol relaxation (44 atoms, 2 k-points, spin-polarised, 6 steps): 25 min on 32 vCPUs (AMD EPYC)"}, {"method": "PBE0", "program": "our DFT code", "values": {"volume": 28.17, "a": 8.045, "c": 19.154}, "minus_measured": {"volume": 1.98, "a": 0.273, "c": 0.077}, "volume_above_measured_percent": 7.6, "magnetic_order": "antiferromagnetic", "vCPU_hours": 9.8, "longest_run": "Our DFT code, PBE0 single point (44 atoms, 2 k-points, spin-polarised): 6.8 min on 32 vCPUs (Intel Xeon)"}, {"method": "r²SCAN0", "program": "our DFT code", "values": {"volume": 27.61, "a": 7.974, "c": 19.104}, "minus_measured": {"volume": 1.42, "a": 0.202, "c": 0.027}, "volume_above_measured_percent": 5.4, "magnetic_order": "antiferromagnetic, undecided", "vCPU_hours": 9.5, "longest_run": "Our DFT code, r²SCAN0 single point (44 atoms, 2 k-points, spin-polarised): 6.5 min on 32 vCPUs (AMD EPYC)"}, {"method": "r²SCANh", "program": "our DFT code", "values": {"volume": 27.61, "a": 7.982, "c": 19.065}, "minus_measured": {"volume": 1.42, "a": 0.21, "c": -0.012}, "volume_above_measured_percent": 5.4, "magnetic_order": "antiferromagnetic", "vCPU_hours": 8.4, "longest_run": "Our DFT code, r²SCANh single point (44 atoms, 2 k-points, spin-polarised): 4.0 min on 32 vCPUs (AMD EPYC)"}]}, "without_a_value": [{"methods": ["r²SCAN-L in VASP"], "why": "Our set-up doesn't run it."}, {"methods": ["OFR2 in VASP"], "why": "It gave no result. The electrons did not reach self-consistency."}], "notes_on_the_results": {"notes_on_several_methods": [{"methods": ["PBE+D3", "revPBE+D3", "r²SCAN+D3", "HSE06+D3"], "note": "D3's coefficients change steeply with this crystal's size, which may have given it a false cell, energy, modulus or magnetic order."}]}}